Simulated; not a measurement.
{"formula": "YSb", "space_group": "Fm-3m", "property": "cell", "units": {"volume": "Å³ per atom", "a": "Å"}, "notes": ["The measured volume is a single paper's, mostly at room temperature, and other papers' can differ from it by 1 or 2%.", "A calculated cell leaves out zero-point and thermal expansion, unless its method names them.", "The starting structure is a measured one from the Crystallography Open Database, with 2 atoms in the primitive cell.", "A method without structure_from relaxed the crystal itself. Its time sums all of its runs on this crystal, with any search of magnetic orders. A method with structure_from starts from that ground state, whose runs its time leaves out, and so does one with relaxed_again_from, which then relaxes the crystal by its own method. Runs on elements and free atoms, which many crystals share, are mostly left out too. Machines differ, so like runs' times can differ severalfold. K-points are counted before symmetry."], "measured": [{"quantity": "volume", "value": 29.27, "conditions": "at an unlisted temperature", "source": "Schmidt and McMasters, Journal of the Less-Common Metals 21, 415, 1970; COD 1539216"}, {"quantity": "a", "value": 6.164, "conditions": "at an unlisted temperature", "source": "Schmidt and McMasters, Journal of the Less-Common Metals 21, 415, 1970; COD 1539216"}], "calculated": {"the local density approximation": [{"method": "LDA", "program": "our DFT code", "values": {"volume": 27.82, "a": 6.06}, "minus_measured": {"volume": -1.45, "a": -0.104}, "volume_above_measured_percent": -5.0, "vCPU_hours": 0.03, "longest_run": "Our DFT code, LDA relaxation (2 atoms, 16×16×16 k-mesh, 4 steps): 11 s on 4 vCPUs (Intel Xeon)"}], "GGAs": [{"method": "BLYP", "program": "our DFT code", "values": {"volume": 31.4, "a": 6.309}, "minus_measured": {"volume": 2.13, "a": 0.145}, "volume_above_measured_percent": 7.2, "vCPU_hours": 0.03, "longest_run": "Our DFT code, BLYP relaxation (2 atoms, 15×15×15 k-mesh, 4 steps): 10 s on 4 vCPUs (Intel Xeon)"}, {"method": "PBE", "program": "our DFT code", "values": {"volume": 29.86, "a": 6.205}, "minus_measured": {"volume": 0.59, "a": 0.041}, "volume_above_measured_percent": 2.0, "vCPU_hours": 0.021, "longest_run": "Our DFT code, PBE relaxation (2 atoms, 12×12×12 k-mesh, 4 steps): 6 s on 4 vCPUs (Intel Xeon)"}, {"method": "PBEsol", "program": "our DFT code", "values": {"volume": 28.61, "a": 6.117}, "minus_measured": {"volume": -0.66, "a": -0.047}, "volume_above_measured_percent": -2.3, "vCPU_hours": 0.023, "longest_run": "Our DFT code, PBEsol relaxation (2 atoms, 15×15×15 k-mesh, 4 steps): 7 s on 4 vCPUs (Intel Xeon)"}, {"method": "revPBE", "program": "our DFT code", "values": {"volume": 30.47, "a": 6.247}, "minus_measured": {"volume": 1.2, "a": 0.083}, "volume_above_measured_percent": 4.1, "vCPU_hours": 0.026, "longest_run": "Our DFT code, revPBE relaxation (2 atoms, 15×15×15 k-mesh, 4 steps): 8 s on 4 vCPUs (Intel Xeon)"}, {"method": "RPBE", "program": "our DFT code", "values": {"volume": 30.71, "a": 6.263}, "minus_measured": {"volume": 1.44, "a": 0.099}, "volume_above_measured_percent": 4.9, "vCPU_hours": 0.028, "longest_run": "Our DFT code, RPBE relaxation (2 atoms, 15×15×15 k-mesh, 4 steps): 10 s on 4 vCPUs (Intel Xeon)"}, {"method": "PBEsol, at 300 K with vibrations, on the crystal relaxed again in that", "program": "Our DFT code; the learned potential PET-OMAD; the learned potential PET-MAD; the learned potential PET-OMat", "relaxed_again_from": "r²SCAN+rVV10", "calculation": "quasi-harmonic phonons", "notes": ["Learned potentials only chose its wavevectors and screened its stability."], "values": {"volume": 28.89}, "details": {"volume": "and 28.61 without them"}, "minus_measured": {"volume": -0.38}, "vCPU_hours": 0.38, "longest_run": "Our DFT code, PBEsol single point (8 atoms, 128 k-points): 23 s on 4 vCPUs (Intel Xeon)"}], "GGAs with dispersion forces": [{"method": "BEEF-vdW", "program": "VASP 6.6.1", "values": {"volume": 30.25, "a": 6.232}, "minus_measured": {"volume": 0.98, "a": 0.068}, "volume_above_measured_percent": 3.3}, {"method": "optB86b-vdW", "program": "VASP 6.6.1", "values": {"volume": 29.13, "a": 6.154}, "minus_measured": {"volume": -0.14, "a": -0.01}, "volume_above_measured_percent": -0.5}, {"method": "PBE+D3", "program": "our DFT code", "values": {"volume": 28.72, "a": 6.125}, "minus_measured": {"volume": -0.55, "a": -0.039}, "volume_above_measured_percent": -1.9, "vCPU_hours": 0.031, "longest_run": "Our DFT code, PBE+D3 relaxation (2 atoms, 15×15×15 k-mesh, 4 steps): 9 s on 4 vCPUs (Intel Xeon)"}, {"method": "rev-vdW-DF2", "program": "VASP 6.6.1", "values": {"volume": 29.15, "a": 6.155}, "minus_measured": {"volume": -0.12, "a": -0.009}, "volume_above_measured_percent": -0.4}, {"method": "revPBE+D3", "program": "our DFT code", "values": {"volume": 28.35, "a": 6.098}, "minus_measured": {"volume": -0.92, "a": -0.066}, "volume_above_measured_percent": -3.2, "vCPU_hours": 0.023, "longest_run": "Our DFT code, revPBE+D3 relaxation (2 atoms, 12×12×12 k-mesh, 5 steps): 5 s on 4 vCPUs (Intel Xeon)"}, {"method": "rVV10", "program": "VASP 6.6.1", "values": {"volume": 30.46, "a": 6.246}, "minus_measured": {"volume": 1.19, "a": 0.082}, "volume_above_measured_percent": 4.0}, {"method": "vdW-DF-cx", "program": "VASP 6.6.1", "values": {"volume": 28.85, "a": 6.134}, "minus_measured": {"volume": -0.42, "a": -0.03}, "volume_above_measured_percent": -1.5}, {"method": "vdW-DF2", "program": "VASP 6.6.1", "values": {"volume": 32.15, "a": 6.359}, "minus_measured": {"volume": 2.88, "a": 0.195}, "volume_above_measured_percent": 9.8}, {"method": "vdW-DF3-opt2", "program": "VASP 6.6.1", "values": {"volume": 29.17, "a": 6.157}, "minus_measured": {"volume": -0.1, "a": -0.007}, "volume_above_measured_percent": -0.4}], "meta-GGAs": [{"method": "LAK", "program": "VASP 6.6.1", "values": {"volume": 31.31, "a": 6.304}, "minus_measured": {"volume": 2.04, "a": 0.14}, "volume_above_measured_percent": 7.0}, {"method": "MS2", "program": "VASP 6.6.1", "values": {"volume": 29.42, "a": 6.174}, "minus_measured": {"volume": 0.15, "a": 0.01}, "volume_above_measured_percent": 0.5}, {"method": "revTPSS", "program": "VASP 6.6.1", "values": {"volume": 29.27, "a": 6.164}, "minus_measured": {"volume": 0.0, "a": 0.0}, "volume_above_measured_percent": 0.0}, {"method": "r²SCAN", "program": "our DFT code", "values": {"volume": 29.92, "a": 6.209}, "minus_measured": {"volume": 0.65, "a": 0.045}, "volume_above_measured_percent": 2.2, "vCPU_hours": 0.051, "longest_run": "Our DFT code, r²SCAN relaxation (2 atoms, 12×12×12 k-mesh, 4 steps): 17 s on 4 vCPUs (AMD EPYC 7R43)"}, {"method": "r²SCAN", "program": "VASP 6.6.1", "values": {"volume": 29.94, "a": 6.21}, "minus_measured": {"volume": 0.67, "a": 0.046}, "volume_above_measured_percent": 2.3}, {"method": "r²SCAN+D3", "program": "our DFT code", "values": {"volume": 29.42, "a": 6.174}, "minus_measured": {"volume": 0.15, "a": 0.01}, "volume_above_measured_percent": 0.5, "vCPU_hours": 0.038, "longest_run": "Our DFT code, r²SCAN+D3 relaxation (2 atoms, 12×12×12 k-mesh, 4 steps): 10 s on 4 vCPUs (Intel Xeon)"}, {"method": "r²SCAN+D4", "program": "our DFT code", "values": {"volume": 29.63, "a": 6.189}, "minus_measured": {"volume": 0.36, "a": 0.025}, "volume_above_measured_percent": 1.2, "vCPU_hours": 0.032, "longest_run": "Our DFT code, r²SCAN+D4 relaxation (2 atoms, 12×12×12 k-mesh, 4 steps): 6 s on 4 vCPUs (AMD EPYC)"}, {"method": "r²SCAN+rVV10", "program": "our DFT code", "values": {"volume": 29.56, "a": 6.184}, "minus_measured": {"volume": 0.29, "a": 0.02}, "volume_above_measured_percent": 1.0, "vCPU_hours": 0.04, "longest_run": "Our DFT code, r²SCAN+rVV10 relaxation (2 atoms, 15×15×15 k-mesh, 3 steps): 8 s on 4 vCPUs (AMD EPYC)"}, {"method": "SCAN", "program": "VASP 6.6.1", "values": {"volume": 29.76, "a": 6.198}, "minus_measured": {"volume": 0.49, "a": 0.034}, "volume_above_measured_percent": 1.7}, {"method": "r²SCAN+rVV10, at 300 K with vibrations", "program": "Our DFT code; the learned potential PET-OMAD; the learned potential PET-MAD; the learned potential PET-OMat", "structure_from": "r²SCAN+rVV10", "calculation": "quasi-harmonic phonons", "notes": ["Learned potentials only chose its wavevectors and screened its stability."], "values": {"volume": 29.84}, "details": {"volume": "and 29.56 without them"}, "minus_measured": {"volume": 0.57}, "vCPU_hours": 1.7, "longest_run": "Our DFT code, r²SCAN+rVV10 single point (8 atoms, 108 k-points): 88 s on 4 vCPUs (AMD EPYC)"}], "hybrid functionals": [{"method": "B3LYP", "program": "our DFT code", "values": {"volume": 30.93, "a": 6.278}, "minus_measured": {"volume": 1.66, "a": 0.114}, "volume_above_measured_percent": 5.6, "vCPU_hours": 0.49, "longest_run": "Our DFT code, B3LYP relaxation (2 atoms, 9×9×9 k-mesh, 4 steps): 98 s on 16 vCPUs (AMD EPYC)"}, {"method": "HSE06", "program": "our DFT code", "values": {"volume": 29.67, "a": 6.192}, "minus_measured": {"volume": 0.4, "a": 0.028}, "volume_above_measured_percent": 1.4, "vCPU_hours": 0.3, "longest_run": "Our DFT code, HSE06 relaxation (2 atoms, 9×9×9 k-mesh, 4 steps): 55 s on 16 vCPUs (AMD EPYC)"}, {"method": "HSE06+D3", "program": "our DFT code", "values": {"volume": 28.15, "a": 6.084}, "minus_measured": {"volume": -1.12, "a": -0.08}, "volume_above_measured_percent": -3.9, "vCPU_hours": 0.51, "longest_run": "Our DFT code, HSE06+D3 relaxation (2 atoms, 9×9×9 k-mesh, 5 steps): 1.8 min on 16 vCPUs (AMD EPYC)"}, {"method": "HSEsol", "program": "our DFT code", "values": {"volume": 28.84, "a": 6.134}, "minus_measured": {"volume": -0.43, "a": -0.03}, "volume_above_measured_percent": -1.5, "vCPU_hours": 0.38, "longest_run": "Our DFT code, HSEsol relaxation (2 atoms, 9×9×9 k-mesh, 6 steps): 74 s on 16 vCPUs (AMD EPYC)"}, {"method": "PBE0", "program": "our DFT code", "values": {"volume": 29.71, "a": 6.194}, "minus_measured": {"volume": 0.44, "a": 0.03}, "volume_above_measured_percent": 1.5, "vCPU_hours": 0.29, "longest_run": "Our DFT code, PBE0 relaxation (2 atoms, 9×9×9 k-mesh, 4 steps): 54 s on 16 vCPUs (AMD EPYC)"}, {"method": "r²SCAN0", "program": "our DFT code", "values": {"volume": 29.8, "a": 6.201}, "minus_measured": {"volume": 0.53, "a": 0.037}, "volume_above_measured_percent": 1.8, "vCPU_hours": 0.29, "longest_run": "Our DFT code, r²SCAN0 relaxation (2 atoms, 9×9×9 k-mesh, 4 steps): 54 s on 16 vCPUs (AMD EPYC)"}, {"method": "r²SCANh", "program": "our DFT code", "values": {"volume": 29.92, "a": 6.209}, "minus_measured": {"volume": 0.65, "a": 0.045}, "volume_above_measured_percent": 2.2, "vCPU_hours": 0.21, "longest_run": "Our DFT code, r²SCANh relaxation (2 atoms, 9×9×9 k-mesh, 2 steps): 37 s on 16 vCPUs (AMD EPYC)"}]}, "without_a_value": [{"methods": ["AM05 in VASP"], "why": "Our set-up doesn't run it."}, {"methods": ["optB88-vdW in VASP"], "why": "Our set-up doesn't run it."}, {"methods": ["OFR2 in VASP"], "why": "Our set-up doesn't run it."}, {"methods": ["AFQMC on the volume"], "why": "Our set-up doesn't run it: As it's set up here, AFQMC walks closed shells at one k-point, so it takes only an insulator without moments, and this crystal isn't one."}]}